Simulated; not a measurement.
{"formula": "PbS", "space_group": "Fm-3m", "property": "cell", "units": {"volume": "Å³ per atom", "a": "Å"}, "notes": ["The measured volume is a single paper's, mostly at room temperature, and other papers' can differ from it by 1 or 2%.", "A calculated cell leaves out zero-point and thermal expansion, unless its method names them.", "The starting structure is a measured one from the Crystallography Open Database, with 2 atoms in the primitive cell.", "A method without structure_from relaxed the crystal itself. Its time sums all of its runs on this crystal, with any search of magnetic orders. A method with structure_from starts from that ground state, whose runs its time leaves out, and so does one with relaxed_again_from, which then relaxes the crystal by its own method. Runs on elements and free atoms, which many crystals share, are mostly left out too. Machines differ, so like runs' times can differ severalfold. K-points are counted before symmetry."], "measured": [{"quantity": "volume", "value": 26.07, "conditions": "at 250 K", "source": "Noda et al., Acta Crystallographica C, 1987; COD 9013402"}, {"quantity": "a", "value": 5.93, "conditions": "at 250 K", "source": "Noda et al., Acta Crystallographica C, 1987; COD 9013402"}], "calculated": {"learned potentials": [{"method": "MACE-MPA-0 (a learned potential that was trained on PBE), at its own relaxed structure and not DFT's", "program": "UPET 0.3.1; MACE 0.3.16; ASE 3.30", "calculation": "a look by learned potentials", "values": {"volume": 27.26}, "minus_measured": {"volume": 1.19}, "vCPU_hours": 0.32, "longest_run": "The learned potentials MACE-MPA-0, PET-MAD, PET-OMat and PET-OMATPES, relaxation in each (32 atoms): 1.9 min on 4 vCPUs (AMD EPYC)", "time_is_shared_with": ["PET-MAD", "PET-OMATPES", "PET-OMat"]}, {"method": "PET-MAD (a learned potential that was trained on r²SCAN), at its own relaxed structure and not DFT's", "program": "UPET 0.3.1; MACE 0.3.16; ASE 3.30", "calculation": "a look by learned potentials", "values": {"volume": 26.76}, "minus_measured": {"volume": 0.69}, "vCPU_hours": 0.32, "longest_run": "The learned potentials MACE-MPA-0, PET-MAD, PET-OMat and PET-OMATPES, relaxation in each (32 atoms): 1.9 min on 4 vCPUs (AMD EPYC)", "time_is_shared_with": ["PET-OMATPES", "PET-OMat", "MACE-MPA-0"]}, {"method": "PET-OMat (a learned potential that was trained on PBE), at its own relaxed structure and not DFT's", "program": "UPET 0.3.1; MACE 0.3.16; ASE 3.30", "calculation": "a look by learned potentials", "values": {"volume": 27.04}, "minus_measured": {"volume": 0.97}, "vCPU_hours": 0.32, "longest_run": "The learned potentials MACE-MPA-0, PET-MAD, PET-OMat and PET-OMATPES, relaxation in each (32 atoms): 1.9 min on 4 vCPUs (AMD EPYC)", "time_is_shared_with": ["PET-MAD", "PET-OMATPES", "MACE-MPA-0"]}, {"method": "PET-OMATPES (a learned potential that was trained on r²SCAN), at its own relaxed structure and not DFT's", "program": "UPET 0.3.1; MACE 0.3.16; ASE 3.30", "calculation": "a look by learned potentials", "values": {"volume": 26.67}, "minus_measured": {"volume": 0.6}, "vCPU_hours": 0.32, "longest_run": "The learned potentials MACE-MPA-0, PET-MAD, PET-OMat and PET-OMATPES, relaxation in each (32 atoms): 1.9 min on 4 vCPUs (AMD EPYC)", "time_is_shared_with": ["PET-MAD", "PET-OMat", "MACE-MPA-0"]}], "the local density approximation": [{"method": "LDA", "program": "our DFT code", "values": {"volume": 24.93, "a": 5.843}, "minus_measured": {"volume": -1.14, "a": -0.087}, "volume_above_measured_percent": -4.4, "vCPU_hours": 0.016, "longest_run": "Our DFT code, LDA relaxation (2 atoms, 7×7×7 k-mesh, 5 steps): 6 s on 4 vCPUs (Intel Xeon)"}], "GGAs": [{"method": "AM05", "program": "VASP 6.6.1", "values": {"volume": 25.88, "a": 5.916}, "minus_measured": {"volume": -0.19, "a": -0.014}, "volume_above_measured_percent": -0.7}, {"method": "BLYP", "program": "our DFT code", "values": {"volume": 28.89, "a": 6.137}, "minus_measured": {"volume": 2.82, "a": 0.207}, "volume_above_measured_percent": 10.8, "vCPU_hours": 0.014, "longest_run": "Our DFT code, BLYP relaxation (2 atoms, 9×9×9 k-mesh, 4 steps): 7 s on 4 vCPUs (Intel Xeon)"}, {"method": "PBE", "program": "VASP 6.6.1", "values": {"volume": 27.14, "a": 6.011}, "minus_measured": {"volume": 1.07, "a": 0.081}, "volume_above_measured_percent": 4.1}, {"method": "PBE", "program": "our DFT code", "values": {"volume": 27.11, "a": 6.008}, "minus_measured": {"volume": 1.04, "a": 0.078}, "volume_above_measured_percent": 4.0, "vCPU_hours": 0.016, "longest_run": "Our DFT code, PBE single point (2 atoms, 6×6×6 k-mesh, spin-polarised): 4 s on 4 vCPUs (Intel Xeon)"}, {"method": "PBEsol", "program": "our DFT code", "values": {"volume": 25.68, "a": 5.9}, "minus_measured": {"volume": -0.39, "a": -0.03}, "volume_above_measured_percent": -1.5, "vCPU_hours": 0.014, "longest_run": "Our DFT code, PBEsol single point (2 atoms, 6×6×6 k-mesh, spin-polarised): 3 s on 4 vCPUs (Intel Xeon)"}, {"method": "PBEsol", "program": "VASP 6.6.1", "values": {"volume": 25.63, "a": 5.897}, "minus_measured": {"volume": -0.44, "a": -0.033}, "volume_above_measured_percent": -1.7}, {"method": "revPBE", "program": "our DFT code", "values": {"volume": 27.84, "a": 6.062}, "minus_measured": {"volume": 1.77, "a": 0.132}, "volume_above_measured_percent": 6.8, "vCPU_hours": 0.013, "longest_run": "Our DFT code, revPBE relaxation (2 atoms, 7×7×7 k-mesh, 5 steps): 4 s on 4 vCPUs (Intel Xeon)"}, {"method": "RPBE", "program": "our DFT code", "values": {"volume": 28.13, "a": 6.083}, "minus_measured": {"volume": 2.06, "a": 0.153}, "volume_above_measured_percent": 7.9, "vCPU_hours": 0.017, "longest_run": "Our DFT code, RPBE relaxation (2 atoms, 9×9×9 k-mesh, 4 steps): 7 s on 4 vCPUs (Intel Xeon)"}, {"method": "PBEsol, at 300 K with vibrations, on the crystal relaxed again in that", "program": "Our DFT code; the learned potential PET-OMAD; the learned potential PET-MAD; the learned potential PET-OMat", "relaxed_again_from": "r²SCAN+rVV10", "calculation": "quasi-harmonic phonons", "notes": ["Learned potentials only chose its wavevectors and screened its stability."], "values": {"volume": 26.17}, "details": {"volume": "and 25.68 without them"}, "minus_measured": {"volume": 0.1}, "vCPU_hours": 2.3, "longest_run": "Our DFT code, PBEsol single point (12 atoms, 200 k-points, 532 eV cutoff): 35 s on 16 vCPUs (Intel Xeon)"}], "GGAs with dispersion forces": [{"method": "BEEF-vdW", "program": "VASP 6.6.1", "values": {"volume": 27.81, "a": 6.059}, "minus_measured": {"volume": 1.74, "a": 0.129}, "volume_above_measured_percent": 6.7}, {"method": "optB86b-vdW", "program": "VASP 6.6.1", "values": {"volume": 26.39, "a": 5.955}, "minus_measured": {"volume": 0.32, "a": 0.025}, "volume_above_measured_percent": 1.3}, {"method": "optB88-vdW", "program": "VASP 6.6.1", "values": {"volume": 26.91, "a": 5.994}, "minus_measured": {"volume": 0.84, "a": 0.064}, "volume_above_measured_percent": 3.3}, {"method": "PBE+D3", "program": "our DFT code", "values": {"volume": 26.11, "a": 5.933}, "minus_measured": {"volume": 0.04, "a": 0.003}, "volume_above_measured_percent": 0.2, "vCPU_hours": 0.026, "longest_run": "Our DFT code, PBE+D3 relaxation (2 atoms, 9×9×9 k-mesh, 4 steps): 9 s on 4 vCPUs (Intel Xeon)"}, {"method": "rev-vdW-DF2", "program": "VASP 6.6.1", "values": {"volume": 26.53, "a": 5.965}, "minus_measured": {"volume": 0.46, "a": 0.035}, "volume_above_measured_percent": 1.8}, {"method": "revPBE+D3", "program": "our DFT code", "values": {"volume": 25.88, "a": 5.916}, "minus_measured": {"volume": -0.19, "a": -0.014}, "volume_above_measured_percent": -0.7, "vCPU_hours": 0.017, "longest_run": "Our DFT code, revPBE+D3 relaxation (2 atoms, 7×7×7 k-mesh, 5 steps): 6 s on 4 vCPUs (Intel Xeon)"}, {"method": "rVV10", "program": "VASP 6.6.1", "values": {"volume": 27.43, "a": 6.032}, "minus_measured": {"volume": 1.36, "a": 0.102}, "volume_above_measured_percent": 5.2}, {"method": "vdW-DF-cx", "program": "VASP 6.6.1", "values": {"volume": 25.88, "a": 5.916}, "minus_measured": {"volume": -0.19, "a": -0.014}, "volume_above_measured_percent": -0.7}, {"method": "vdW-DF2", "program": "VASP 6.6.1", "values": {"volume": 29.47, "a": 6.178}, "minus_measured": {"volume": 3.4, "a": 0.248}, "volume_above_measured_percent": 13.1}, {"method": "vdW-DF3-opt2", "program": "VASP 6.6.1", "values": {"volume": 26.38, "a": 5.954}, "minus_measured": {"volume": 0.31, "a": 0.024}, "volume_above_measured_percent": 1.2}], "meta-GGAs": [{"method": "LAK", "program": "VASP 6.6.1", "values": {"volume": 28.44, "a": 6.105}, "minus_measured": {"volume": 2.37, "a": 0.175}, "volume_above_measured_percent": 9.1}, {"method": "MS2", "program": "VASP 6.6.1", "values": {"volume": 26.17, "a": 5.938}, "minus_measured": {"volume": 0.1, "a": 0.008}, "volume_above_measured_percent": 0.4}, {"method": "OFR2", "program": "VASP 6.6.1", "values": {"volume": 25.83, "a": 5.912}, "minus_measured": {"volume": -0.24, "a": -0.018}, "volume_above_measured_percent": -0.9}, {"method": "revTPSS", "program": "VASP 6.6.1", "values": {"volume": 26.52, "a": 5.964}, "minus_measured": {"volume": 0.45, "a": 0.034}, "volume_above_measured_percent": 1.7}, {"method": "r²SCAN", "program": "our DFT code", "values": {"volume": 26.65, "a": 5.974}, "minus_measured": {"volume": 0.58, "a": 0.044}, "volume_above_measured_percent": 2.3, "vCPU_hours": 0.027, "longest_run": "Our DFT code, r²SCAN relaxation (2 atoms, 9×9×9 k-mesh, 4 steps): 9 s on 4 vCPUs (Intel Xeon)"}, {"method": "r²SCAN", "program": "VASP 6.6.1", "values": {"volume": 26.67, "a": 5.975}, "minus_measured": {"volume": 0.6, "a": 0.045}, "volume_above_measured_percent": 2.3}, {"method": "r²SCAN", "program": "ABINIT 10.8.3", "values": {"volume": 26.73, "a": 5.98}, "minus_measured": {"volume": 0.66, "a": 0.05}, "volume_above_measured_percent": 2.6}, {"method": "r²SCAN+D3", "program": "our DFT code", "values": {"volume": 26.2, "a": 5.94}, "minus_measured": {"volume": 0.13, "a": 0.01}, "volume_above_measured_percent": 0.5, "vCPU_hours": 0.018, "longest_run": "Our DFT code, r²SCAN+D3 relaxation (2 atoms, 7×7×7 k-mesh, 5 steps): 5 s on 4 vCPUs (Intel Xeon)"}, {"method": "r²SCAN+D4", "program": "our DFT code", "values": {"volume": 26.34, "a": 5.951}, "minus_measured": {"volume": 0.27, "a": 0.021}, "volume_above_measured_percent": 1.1, "vCPU_hours": 0.014, "longest_run": "Our DFT code, r²SCAN+D4 single point (2 atoms, 6×6×6 k-mesh, spin-polarised): 3 s on 4 vCPUs (Intel Xeon)"}, {"method": "r²SCAN+rVV10", "program": "our DFT code", "values": {"volume": 26.22, "a": 5.941}, "minus_measured": {"volume": 0.15, "a": 0.011}, "volume_above_measured_percent": 0.6, "vCPU_hours": 0.046, "longest_run": "Our DFT code, r²SCAN+rVV10 relaxation (2 atoms, 9×9×9 k-mesh, 4 steps): 15 s on 4 vCPUs (Intel Xeon)"}, {"method": "r²SCAN-L", "program": "VASP 6.6.1", "values": {"volume": 26.83, "a": 5.987}, "minus_measured": {"volume": 0.76, "a": 0.057}, "volume_above_measured_percent": 2.9}, {"method": "SCAN", "program": "VASP 6.6.1", "values": {"volume": 26.4, "a": 5.955}, "minus_measured": {"volume": 0.33, "a": 0.025}, "volume_above_measured_percent": 1.3}, {"method": "r²SCAN+rVV10, at 300 K with vibrations", "program": "Our DFT code; the learned potential PET-OMAD; the learned potential PET-MAD; the learned potential PET-OMat", "structure_from": "r²SCAN+rVV10", "calculation": "quasi-harmonic phonons", "notes": ["Learned potentials only chose its wavevectors and screened its stability."], "values": {"volume": 26.76}, "details": {"volume": "and 26.22 without them"}, "minus_measured": {"volume": 0.69}, "vCPU_hours": 10, "longest_run": "Our DFT code, r²SCAN+rVV10 single point (12 atoms, 180 k-points, 525 eV cutoff): 2.3 min on 16 vCPUs (Intel Xeon)"}], "hybrid functionals": [{"method": "B3LYP", "program": "our DFT code", "values": {"volume": 28.04, "a": 6.076}, "minus_measured": {"volume": 1.97, "a": 0.146}, "volume_above_measured_percent": 7.6, "vCPU_hours": 0.14, "longest_run": "Our DFT code, B3LYP relaxation (2 atoms, 5×5×5 k-mesh, 5 steps): 12 s on 16 vCPUs (Intel Xeon)"}, {"method": "HSE06", "program": "our DFT code", "values": {"volume": 26.52, "a": 5.964}, "minus_measured": {"volume": 0.45, "a": 0.034}, "volume_above_measured_percent": 1.7, "vCPU_hours": 0.19, "longest_run": "Our DFT code, HSE06 relaxation (2 atoms, 5×5×5 k-mesh, 4 steps): 29 s on 16 vCPUs (Intel Xeon)"}, {"method": "HSE06", "program": "VASP 6.6.1", "values": {"volume": 26.58, "a": 5.969}, "minus_measured": {"volume": 0.51, "a": 0.039}, "volume_above_measured_percent": 2.0}, {"method": "HSE06+D3", "program": "our DFT code", "values": {"volume": 25.3, "a": 5.871}, "minus_measured": {"volume": -0.77, "a": -0.059}, "volume_above_measured_percent": -3.0, "vCPU_hours": 0.16, "longest_run": "Our DFT code, r²SCAN+rVV10 relaxation (2 atoms, 9×9×9 k-mesh, 4 steps): 15 s on 4 vCPUs (Intel Xeon)"}, {"method": "HSEsol", "program": "our DFT code", "values": {"volume": 25.6, "a": 5.895}, "minus_measured": {"volume": -0.47, "a": -0.035}, "volume_above_measured_percent": -1.8, "vCPU_hours": 0.18, "longest_run": "Our DFT code, HSEsol relaxation (2 atoms, 5×5×5 k-mesh, 5 steps): 27 s on 16 vCPUs (Intel Xeon)"}, {"method": "PBE0", "program": "our DFT code", "values": {"volume": 26.55, "a": 5.966}, "minus_measured": {"volume": 0.48, "a": 0.036}, "volume_above_measured_percent": 1.8, "vCPU_hours": 0.14, "longest_run": "Our DFT code, PBE0 relaxation (2 atoms, 5×5×5 k-mesh, 4 steps): 13 s on 16 vCPUs (Intel Xeon)"}, {"method": "r²SCAN0", "program": "our DFT code", "values": {"volume": 26.41, "a": 5.956}, "minus_measured": {"volume": 0.34, "a": 0.026}, "volume_above_measured_percent": 1.3, "vCPU_hours": 0.25, "longest_run": "Our DFT code, r²SCAN0 single point with band energies (2 atoms, 7×7×7 k-mesh, bands at 1 k-point): 32 s on 16 vCPUs (Intel Xeon)"}, {"method": "r²SCANh", "program": "our DFT code", "values": {"volume": 26.52, "a": 5.964}, "minus_measured": {"volume": 0.45, "a": 0.034}, "volume_above_measured_percent": 1.7, "vCPU_hours": 0.19, "longest_run": "Our DFT code, r²SCANh single point (2 atoms, 7×7×7 k-mesh): 18 s on 16 vCPUs (Intel Xeon)"}]}, "without_a_value": [{"methods": ["AFQMC on the volume"], "why": "It gave no result. Starting from PBEsol's orbitals, Hartree–Fock gives it a gap of only 0.8 eV on one k-mesh, and this set-up takes the RPA on its orbitals only from a gap of 2 eV."}]}